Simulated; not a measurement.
{"formula": "CdCr2S4", "space_group": "Fd-3m", "property": "permittivity and refractive index", "units": {}, "notes": ["The starting structure is a measured one from the Crystallography Open Database, with 14 atoms in the primitive cell.", "The ground states with a U are in PBE+U (U = 2.8 eV on Cr).", "Each ground state has the lowest of a few collinear magnetic orders, which needn't be the real crystal's.", "A method without structure_from relaxed the crystal itself. Its time sums all of its runs on this crystal, with any search of magnetic orders. A method with structure_from starts from that ground state, whose runs its time leaves out, and so does one with relaxed_again_from, which then relaxes the crystal by its own method. Runs on elements and free atoms, which many crystals share, are mostly left out too. Machines differ, so like runs' times can differ severalfold. K-points are counted before symmetry."], "caution": "Some of these results are doubtful; see the notes after them.", "measured": [{"quantity": "electronic permittivity", "value": 7, "conditions": "roughly, at room temperature, by far-infrared reflectivity, on a single crystal", "source": "Rudolf et al., arXiv:0707.3776, 2007"}], "calculated": {"the local density approximation": [{"method": "LDA", "program": "our DFT code", "structure_from": "LDA", "calculation": "the dielectric response", "magnetic_order_of_its_ground_state": "antiferromagnetic", "caution": "Some of these results are doubtful; see the notes after them.", "values": {"electronic permittivity": 12.9}, "minus_measured": {"electronic permittivity": 5.9}, "vCPU_hours": 34, "longest_run": "Our DFT code, LDA DFPT Γ-point phonons, permittivity and Born charges with their ground state (28 atoms, 72 k-points, 96-point k-mesh for the field's response in a reduced basis, spin-polarised): 64 min on 32 vCPUs (Intel Xeon)", "notes_on_the_results": {"notes": ["In LDA, whose gaps are usually too narrow, the least direct gap is only 0.60 eV, so the index and the figures that follow from it may be too large."]}}], "GGAs": [{"method": "BLYP", "program": "our DFT code", "structure_from": "BLYP", "calculation": "the dielectric response", "magnetic_order_of_its_ground_state": "ferromagnetic", "caution": "Some of these results are doubtful; see the notes after them.", "values": {"electronic permittivity": 10.0}, "minus_measured": {"electronic permittivity": 3.0}, "vCPU_hours": 0.73, "longest_run": "Our DFT code, BLYP DFPT Γ-point phonons, permittivity and Born charges with their ground state (14 atoms, 5×5×5 k-mesh, 10×10×10 k-mesh for the field's response in a reduced basis, spin-polarised): 2.8 min on 16 vCPUs (AMD EPYC)", "notes_on_the_results": {"notes": ["In BLYP, whose gaps are usually too narrow, the least direct gap is only 0.91 eV, so the index and the figures that follow from it may be too large."]}}, {"method": "PBE", "program": "our DFT code", "structure_from": "PBE", "calculation": "the dielectric response", "magnetic_order_of_its_ground_state": "ferromagnetic", "caution": "Some of these results are doubtful; see the notes after them.", "values": {"electronic permittivity": 10.2}, "minus_measured": {"electronic permittivity": 3.2}, "vCPU_hours": 0.81, "longest_run": "Our DFT code, PBE DFPT Γ-point phonons, permittivity and Born charges with their ground state (14 atoms, 5×5×5 k-mesh, 10×10×10 k-mesh for the field's response in a reduced basis, spin-polarised): 3.0 min on 16 vCPUs (AMD EPYC)", "notes_on_the_results": {"notes": ["In PBE, whose gaps are usually too narrow, the least direct gap is only 0.86 eV, so the index and the figures that follow from it may be too large."]}}, {"method": "PBEsol", "program": "our DFT code", "structure_from": "PBEsol", "calculation": "the dielectric response", "magnetic_order_of_its_ground_state": "ferromagnetic", "caution": "Some of these results are doubtful; see the notes after them.", "values": {"electronic permittivity": 11.0}, "minus_measured": {"electronic permittivity": 4.0}, "vCPU_hours": 1.4, "longest_run": "Our DFT code, PBEsol DFPT Γ-point phonons, permittivity and Born charges with their ground state (14 atoms, 6×6×6 k-mesh, 10×10×10 k-mesh for the field's response in a reduced basis, spin-polarised): 5.4 min on 16 vCPUs (AMD EPYC)", "notes_on_the_results": {"notes": ["In PBEsol, whose gaps are usually too narrow, the least direct gap is only 0.59 eV, so the index and the figures that follow from it may be too large."]}}, {"method": "revPBE", "program": "our DFT code", "structure_from": "revPBE", "calculation": "the dielectric response", "magnetic_order_of_its_ground_state": "ferromagnetic", "caution": "Some of these results are doubtful; see the notes after them.", "values": {"electronic permittivity": 9.85}, "minus_measured": {"electronic permittivity": 2.85}, "vCPU_hours": 0.58, "longest_run": "Our DFT code, revPBE DFPT Γ-point phonons, permittivity and Born charges with their ground state (14 atoms, 5×5×5 k-mesh, 8×8×8 k-mesh for the field's response in a reduced basis, spin-polarised): 2.2 min on 16 vCPUs (AMD EPYC)", "notes_on_the_results": {"notes": ["In revPBE, whose gaps are usually too narrow, the least direct gap is only 1.01 eV, so the index and the figures that follow from it may be too large."]}}, {"method": "RPBE", "program": "our DFT code", "structure_from": "RPBE", "calculation": "the dielectric response", "magnetic_order_of_its_ground_state": "ferromagnetic", "caution": "Some of these results are doubtful; see the notes after them.", "values": {"electronic permittivity": 9.76}, "minus_measured": {"electronic permittivity": 2.76}, "vCPU_hours": 1.6, "longest_run": "Our DFT code, RPBE DFPT Γ-point phonons, permittivity and Born charges with their ground state (14 atoms, 5×5×5 k-mesh, 8×8×8 k-mesh for the field's response in a reduced basis, spin-polarised): 6.2 min on 16 vCPUs (AMD EPYC)", "notes_on_the_results": {"notes": ["In RPBE, whose gaps are usually too narrow, the least direct gap is only 1.06 eV, so the index and the figures that follow from it may be too large."]}}], "GGAs with dispersion forces": [{"method": "PBE+D3", "program": "our DFT code", "structure_from": "PBE+D3", "calculation": "the dielectric response", "magnetic_order_of_its_ground_state": "ferromagnetic", "caution": "Some of these results are doubtful; see the notes after them.", "values": {"electronic permittivity": 10.3}, "minus_measured": {"electronic permittivity": 3.3}, "vCPU_hours": 1.0, "longest_run": "Our DFT code, PBE+D3 DFPT Γ-point phonons, permittivity and Born charges with their ground state (14 atoms, 6×6×6 k-mesh, 10×10×10 k-mesh for the field's response in a reduced basis, spin-polarised): 3.9 min on 16 vCPUs (AMD EPYC)", "notes_on_the_results": {"notes": ["In PBE+D3, whose gaps are usually too narrow, the least direct gap is only 0.76 eV, so the index and the figures that follow from it may be too large."]}}, {"method": "revPBE+D3", "program": "our DFT code", "structure_from": "revPBE+D3", "calculation": "the dielectric response", "magnetic_order_of_its_ground_state": "ferromagnetic", "caution": "Some of these results are doubtful; see the notes after them.", "values": {"electronic permittivity": 10.0}, "minus_measured": {"electronic permittivity": 3.0}, "vCPU_hours": 2.0, "longest_run": "Our DFT code, revPBE+D3 DFPT Γ-point phonons, permittivity and Born charges with their ground state (14 atoms, 5×5×5 k-mesh, 10×10×10 k-mesh for the field's response in a reduced basis, spin-polarised): 7.6 min on 16 vCPUs (Intel Xeon)", "notes_on_the_results": {"notes": ["In revPBE+D3, whose gaps are usually too narrow, the least direct gap is only 0.83 eV, so the index and the figures that follow from it may be too large."]}}], "functionals with a Hubbard U": [{"method": "PBE+U", "program": "our DFT code", "structure_from": "PBE+U", "calculation": "the dielectric response", "magnetic_order_of_its_ground_state": "ferromagnetic", "caution": "Some of these results are doubtful; see the notes after them.", "values": {"electronic permittivity": 9.05}, "minus_measured": {"electronic permittivity": 2.05}, "vCPU_hours": 1.4, "longest_run": "Our DFT code, PBE+U DFPT Γ-point phonons, permittivity and Born charges with their ground state (14 atoms, 5×5×5 k-mesh, 8×8×8 k-mesh for the field's response in a reduced basis, spin-polarised): 5.4 min on 16 vCPUs (Intel Xeon)", "notes_on_the_results": {"notes": ["In PBE+U, whose gaps are usually too narrow, the least direct gap is only 1.32 eV, so the index and the figures that follow from it may be too large."]}}, {"method": "PBEsol+U, on the crystal relaxed again in that", "program": "VASP 6.6.1", "relaxed_again_from": "r²SCAN", "calculation": "the dielectric response", "magnetic_order_of_its_ground_state": "ferromagnetic", "notes": ["VASP calculated the response to a field by perturbation theory, and the vibrations at Γ from displacements in PBEsol+U, for the crystal as our DFT code relaxed it, in its magnetic order."], "values": {"electronic permittivity": 8.91}, "minus_measured": {"electronic permittivity": 1.91}}, {"method": "PBEsol+U, on the crystal relaxed again in that, with a U of 2.8 eV on Cr", "program": "our DFT code", "relaxed_again_from": "r²SCAN", "calculation": "the dielectric response", "magnetic_order_of_its_ground_state": "ferromagnetic", "values": {"electronic permittivity": 9.35}, "minus_measured": {"electronic permittivity": 2.35}, "vCPU_hours": 1.9, "longest_run": "Our DFT code, PBEsol+U DFPT Γ-point phonons, permittivity and Born charges with their ground state (14 atoms, 5×5×5 k-mesh, 8×8×8 k-mesh for the field's response in a reduced basis, spin-polarised): 6.3 min on 16 vCPUs (Intel Xeon)"}], "hybrid functionals": [{"method": "B3LYP", "program": "our DFT code", "structure_from": "B3LYP", "calculation": "the dielectric response", "magnetic_order_of_its_ground_state": "ferromagnetic", "values": {"electronic permittivity": 7.44}, "minus_measured": {"electronic permittivity": 0.44}, "vCPU_hours": 9.0, "longest_run": "Our DFT code, B3LYP DFPT permittivity and Born charges with their ground state (14 atoms, 4×4×4 k-mesh, spin-polarised): 6.3 min on 32 vCPUs (AMD EPYC)"}, {"method": "HSE06", "program": "our DFT code", "structure_from": "HSE06", "calculation": "the dielectric response", "magnetic_order_of_its_ground_state": "ferromagnetic", "values": {"electronic permittivity": 7.31}, "minus_measured": {"electronic permittivity": 0.31}, "vCPU_hours": 6.6, "longest_run": "Our DFT code, HSE06 DFPT permittivity and Born charges with their ground state (14 atoms, 3×3×3 k-mesh, 6×6×6 k-mesh for the field's response in a reduced basis, 2×2×2 k-mesh for the exact exchange in that response, spin-polarised): 8.6 min on 32 vCPUs (Intel Xeon)"}, {"method": "HSE06+D3", "program": "our DFT code", "structure_from": "HSE06+D3", "calculation": "the dielectric response", "magnetic_order_of_its_ground_state": "ferromagnetic", "caution": "Some of these results are doubtful; see the notes after them.", "values": {"electronic permittivity": 7.35}, "minus_measured": {"electronic permittivity": 0.35}, "vCPU_hours": 8.3, "longest_run": "Our DFT code, HSE06 DFPT permittivity and Born charges with their ground state (14 atoms, 3×3×3 k-mesh, 6×6×6 k-mesh for the field's response in a reduced basis, 2×2×2 k-mesh for the exact exchange in that response, spin-polarised): 11 min on 32 vCPUs (Intel Xeon)"}, {"method": "HSE06, on the structure from r²SCAN", "program": "our DFT code", "structure_from": "r²SCAN", "calculation": "the dielectric response", "magnetic_order_of_its_ground_state": "ferromagnetic", "values": {"electronic permittivity": 7.31}, "minus_measured": {"electronic permittivity": 0.31}, "vCPU_hours": 5.1, "longest_run": "Our DFT code, HSE06 DFPT permittivity and Born charges with their ground state (14 atoms, 3×3×3 k-mesh, 6×6×6 k-mesh for the field's response in a reduced basis, 2×2×2 k-mesh for the exact exchange in that response, spin-polarised): 8.6 min on 32 vCPUs (Intel Xeon)"}, {"method": "HSE06, on the structure from r²SCAN+D3", "program": "our DFT code", "structure_from": "r²SCAN+D3", "calculation": "the dielectric response", "magnetic_order_of_its_ground_state": "ferromagnetic", "caution": "Some of these results are doubtful; see the notes after them.", "values": {"electronic permittivity": 7.33}, "minus_measured": {"electronic permittivity": 0.33}, "vCPU_hours": 6.4, "longest_run": "Our DFT code, HSE06 DFPT permittivity and Born charges with their ground state (14 atoms, 3×3×3 k-mesh, 6×6×6 k-mesh for the field's response in a reduced basis, 2×2×2 k-mesh for the exact exchange in that response, spin-polarised): 12 min on 32 vCPUs (Intel Xeon)"}, {"method": "HSE06, on the structure from r²SCAN+D4", "program": "our DFT code", "structure_from": "r²SCAN+D4", "calculation": "the dielectric response", "magnetic_order_of_its_ground_state": "ferromagnetic", "values": {"electronic permittivity": 7.32}, "minus_measured": {"electronic permittivity": 0.32}, "vCPU_hours": 5.9, "longest_run": "Our DFT code, HSE06 DFPT permittivity and Born charges with their ground state (14 atoms, 3×3×3 k-mesh, 6×6×6 k-mesh for the field's response in a reduced basis, 2×2×2 k-mesh for the exact exchange in that response, spin-polarised): 10 min on 32 vCPUs (Intel Xeon)"}, {"method": "HSE06, on the structure from r²SCAN+rVV10", "program": "our DFT code", "structure_from": "r²SCAN+rVV10", "calculation": "the dielectric response", "magnetic_order_of_its_ground_state": "ferromagnetic", "values": {"electronic permittivity": 7.32}, "minus_measured": {"electronic permittivity": 0.32}, "vCPU_hours": 3.4, "longest_run": "Our DFT code, HSE06 DFPT permittivity and Born charges with their ground state (14 atoms, 3×3×3 k-mesh, 6×6×6 k-mesh for the field's response in a reduced basis, 2×2×2 k-mesh for the exact exchange in that response, spin-polarised): 5.9 min on 32 vCPUs (AMD EPYC)"}, {"method": "HSEsol", "program": "our DFT code", "structure_from": "HSEsol", "calculation": "the dielectric response", "magnetic_order_of_its_ground_state": "ferromagnetic", "values": {"electronic permittivity": 7.53}, "minus_measured": {"electronic permittivity": 0.53}, "vCPU_hours": 9.0, "longest_run": "Our DFT code, HSEsol DFPT permittivity and Born charges with their ground state (14 atoms, 3×3×3 k-mesh, 6×6×6 k-mesh for the field's response in a reduced basis, 2×2×2 k-mesh for the exact exchange in that response, spin-polarised): 8.3 min on 32 vCPUs (Intel Xeon)"}, {"method": "PBE0", "program": "our DFT code", "structure_from": "PBE0", "calculation": "the dielectric response", "magnetic_order_of_its_ground_state": "ferromagnetic", "values": {"electronic permittivity": 7.18}, "minus_measured": {"electronic permittivity": 0.18}, "vCPU_hours": 5.7, "longest_run": "Our DFT code, PBE0 DFPT permittivity and Born charges with their ground state (14 atoms, 5×5×5 k-mesh, spin-polarised): 5.9 min on 32 vCPUs (Intel Xeon)"}, {"method": "r²SCAN with independent particles and HSE06's gap", "program": "our DFT code", "structure_from": "r²SCAN", "calculation": "an absorption spectrum", "magnetic_order_of_its_ground_state": "ferromagnetic", "values": {"electronic permittivity": 7.52}, "minus_measured": {"electronic permittivity": 0.52}, "vCPU_hours": 1.0, "longest_run": "Our DFT code, r²SCAN single point with independent-particle optics (14 atoms, 6×6×6 k-mesh, 73 empty bands, spin-polarised): 10 min on 4 vCPUs (Intel Xeon)"}]}, "without_a_value": [{"methods": ["a repeat of the dielectric response, on r²SCAN in our DFT code"], "why": "It ran, and gave no value of this that we count."}, {"methods": ["the dielectric response, on r²SCANh in our DFT code"], "why": "It ran, and gave no value of this that we count. Its report says: A magnet's response isn't set up here in r²SCANh."}, {"methods": ["the dielectric response, on r²SCAN0 in our DFT code"], "why": "It ran, and gave no value of this that we count. Its report says: A magnet's response isn't set up here in r²SCAN0."}], "notes_on_the_results": {"notes_on_several_methods": [{"methods": ["LDA", "BLYP", "PBE", "PBEsol", "revPBE", "revPBE+D3"], "note": "The k-mesh may be coarse for the vibrations. It wasn't refined further, since a small error in their forces would change the static permittivity by under 4%."}, {"methods": ["PBE+D3", "revPBE+D3", "HSE06+D3", "HSE06, on the structure from r²SCAN+D3"], "note": "D3's coefficients change steeply with this crystal's size, which may have given it a false cell, energy, modulus or magnetic order."}]}}